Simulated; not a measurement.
{"formula": "Ti3GeC2", "space_group": "P6_3/mmc", "property": "stiffness", "units": {"bulk modulus": "GPa", "isotropic shear modulus": "GPa", "isotropic Young's modulus": "GPa", "hardness": "GPa"}, "notes": ["Crystals usually soften as they warm, so a modulus that is measured at room temperature tends to lie below the true one at 0 K.", "A hardness depends on the load, and on the sample's defects and grain size.", "The starting structure is a calculated one from the Materials Project, with 12 atoms in the primitive cell.", "Each ground state has the lowest of a few collinear magnetic orders, which needn't be the real crystal's.", "A method without structure_from relaxed the crystal itself. Its time sums all of its runs on this crystal, with any search of magnetic orders. A method with structure_from starts from that ground state, whose runs its time leaves out, and so does one with relaxed_again_from, which then relaxes the crystal by its own method. Runs on elements and free atoms, which many crystals share, are mostly left out too. Machines differ, so like runs' times can differ severalfold. K-points are counted before symmetry."], "notes_on_several_methods": [{"methods": ["B3LYP", "PBE0", "r²SCAN0", "r²SCANh"], "note": "With unscreened exchange a metal's shear constants may be further off."}, {"methods": ["B3LYP", "HSE06", "HSE06+D3", "HSEsol", "PBE0", "r²SCAN0", "r²SCANh"], "note": "Those differ slightly, which adds to the error of any difference between the runs, and can by itself fail a check."}], "caution": "Some of these results are doubtful; see the notes after them.", "measured": [{"quantity": "bulk modulus", "value": 197, "conditions": "at room temperature, by x-ray diffraction under pressure", "source": "Ganguly, thesis, 2006"}, {"quantity": "isotropic shear modulus", "value": 142, "conditions": "at room temperature, by pulse-echo ultrasound, on a polycrystal", "source": "Ganguly, thesis, 2006"}, {"quantity": "isotropic Young's modulus", "value": 340, "conditions": "at room temperature, by pulse-echo ultrasound, on a polycrystal", "source": "Ganguly, thesis, 2006"}, {"quantity": "isotropic Poisson's ratio", "value": 0.19, "conditions": "at room temperature, by pulse-echo ultrasound, on a polycrystal", "source": "Ganguly, thesis, 2006"}, {"quantity": "hardness", "value": 2.2, "conditions": "give or take 0.5, a Vickers hardness, under 10 N, by indentation, on a polycrystal", "source": "Ganguly, thesis, 2006"}], "calculated": {"learned potentials": [{"method": "PET-MAD, Reuss's bound at 300 K, on a structure that the potential relaxed and DFT didn't", "program": "the learned potential PET-MAD", "relaxed_again_from": "r²SCAN", "calculation": "quasi-harmonic phonons in a learned potential", "values": {"bulk modulus": 170}, "details": {"bulk modulus": "and 171.8 at 0 K without vibrations"}, "minus_measured": {"bulk modulus": -27}, "vCPU_hours": 0.31, "longest_run": "The learned potential PET-MAD, relaxation, and quasi-harmonic phonons in supercells (12-atom unit cell): 4.5 min on 4 vCPUs (AMD EPYC)"}, {"method": "PET-OMAD, Reuss's bound at 300 K, on a structure that the potential relaxed and DFT didn't", "program": "the learned potential PET-OMAD", "relaxed_again_from": "r²SCAN", "calculation": "quasi-harmonic phonons in a learned potential", "values": {"bulk modulus": 166}, "details": {"bulk modulus": "and 173.0 at 0 K without vibrations"}, "minus_measured": {"bulk modulus": -31}, "vCPU_hours": 0.15, "longest_run": "The learned potential PET-OMAD, relaxation, and quasi-harmonic phonons in supercells (12-atom unit cell): 2.1 min on 4 vCPUs (AMD EPYC)"}, {"method": "PET-OMat, Reuss's bound at 300 K, on a structure that the potential relaxed and DFT didn't", "program": "the learned potential PET-OMat", "relaxed_again_from": "r²SCAN", "calculation": "quasi-harmonic phonons in a learned potential", "values": {"bulk modulus": 161}, "details": {"bulk modulus": "and 169.8 at 0 K without vibrations"}, "minus_measured": {"bulk modulus": -36}, "vCPU_hours": 0.15, "longest_run": "The learned potential PET-OMat, relaxation, and quasi-harmonic phonons in supercells (12-atom unit cell): 2.1 min on 4 vCPUs (AMD EPYC)"}], "the local density approximation": [{"method": "LDA", "program": "our DFT code", "structure_from": "LDA", "calculation": "small strains", "values": {"bulk modulus": 201, "isotropic shear modulus": 145, "isotropic Young's modulus": 351, "isotropic Poisson's ratio": 0.209}, "minus_measured": {"bulk modulus": 4, "isotropic shear modulus": 3, "isotropic Young's modulus": 11, "isotropic Poisson's ratio": 0.019}, "vCPU_hours": 0.81, "longest_run": "Our DFT code, LDA relaxation in a fixed cell for the elastic constants (12 atoms, 1,936 k-points, 6 steps): 70 s on 16 vCPUs (AMD EPYC)"}], "GGAs": [{"method": "AM05", "program": "VASP 6.6.1", "structure_from": "AM05", "calculation": "small strains", "values": {"bulk modulus": 191, "isotropic shear modulus": 141, "isotropic Young's modulus": 339, "isotropic Poisson's ratio": 0.204}, "minus_measured": {"bulk modulus": -6, "isotropic shear modulus": -1, "isotropic Young's modulus": -1, "isotropic Poisson's ratio": 0.014}}, {"method": "BLYP", "program": "our DFT code", "structure_from": "BLYP", "calculation": "small strains", "values": {"bulk modulus": 157, "isotropic shear modulus": 112, "isotropic Young's modulus": 271, "isotropic Poisson's ratio": 0.213}, "minus_measured": {"bulk modulus": -40, "isotropic shear modulus": -30, "isotropic Young's modulus": -69, "isotropic Poisson's ratio": 0.023}, "vCPU_hours": 1.2, "longest_run": "Our DFT code, BLYP relaxation in a fixed cell for the elastic constants (12 atoms, 1,936 k-points, 6 steps): 2.5 min on 16 vCPUs (AMD EPYC)"}, {"method": "PBE", "program": "our DFT code", "structure_from": "PBE", "calculation": "small strains", "values": {"bulk modulus": 175, "isotropic shear modulus": 129, "isotropic Young's modulus": 310, "isotropic Poisson's ratio": 0.205}, "minus_measured": {"bulk modulus": -22, "isotropic shear modulus": -13, "isotropic Young's modulus": -30, "isotropic Poisson's ratio": 0.015}, "vCPU_hours": 1.7, "longest_run": "Our DFT code, PBE relaxation in a fixed cell for the elastic constants (12 atoms, 1,936 k-points, 6 steps): 3.4 min on 16 vCPUs (Intel Xeon)"}, {"method": "PBEsol", "program": "our DFT code", "structure_from": "PBEsol", "calculation": "small strains", "values": {"bulk modulus": 190, "isotropic shear modulus": 139, "isotropic Young's modulus": 336, "isotropic Poisson's ratio": 0.206}, "minus_measured": {"bulk modulus": -7, "isotropic shear modulus": -3, "isotropic Young's modulus": -4, "isotropic Poisson's ratio": 0.016}, "vCPU_hours": 0.94, "longest_run": "Our DFT code, PBEsol relaxation in a fixed cell for the elastic constants (12 atoms, 1,936 k-points, 6 steps): 1.7 min on 16 vCPUs (AMD EPYC)"}, {"method": "PBEsol, Reuss's bound at 300 K, on the crystal relaxed again in that", "program": "Our DFT code; the learned potential PET-OMAD; the learned potential PET-MAD; the learned potential PET-OMat", "relaxed_again_from": "r²SCAN", "calculation": "quasi-harmonic phonons", "notes": ["Learned potentials only chose its wavevectors and screened its stability."], "values": {"bulk modulus": 182}, "details": {"bulk modulus": "and 189.1 at 0 K without vibrations"}, "minus_measured": {"bulk modulus": -15}, "vCPU_hours": 7.0, "longest_run": "Our DFT code, PBEsol single point (48 atoms, 54 k-points): 1.9 min on 16 vCPUs (Intel Xeon)", "notes_on_the_results": {"notes": ["The crystal is stable throughout the zone in the learned potentials PET-OMAD and PET-OMat, on structures that the potentials relaxed and DFT didn't. But in the learned potential PET-MAD, which relaxes the structure in place of DFT, the crystal has an imaginary mode of 38i cm⁻¹ at rest or under a slight strain."]}}, {"method": "revPBE", "program": "our DFT code", "structure_from": "revPBE", "calculation": "small strains", "values": {"bulk modulus": 168, "isotropic shear modulus": 124, "isotropic Young's modulus": 299, "isotropic Poisson's ratio": 0.204}, "minus_measured": {"bulk modulus": -29, "isotropic shear modulus": -18, "isotropic Young's modulus": -41, "isotropic Poisson's ratio": 0.014}, "vCPU_hours": 0.77, "longest_run": "Our DFT code, revPBE relaxation in a fixed cell for the elastic constants (12 atoms, 1,936 k-points, 6 steps): 66 s on 16 vCPUs (AMD EPYC)"}, {"method": "RPBE", "program": "our DFT code", "structure_from": "RPBE", "calculation": "small strains", "values": {"bulk modulus": 165, "isotropic shear modulus": 123, "isotropic Young's modulus": 295, "isotropic Poisson's ratio": 0.203}, "minus_measured": {"bulk modulus": -32, "isotropic shear modulus": -19, "isotropic Young's modulus": -45, "isotropic Poisson's ratio": 0.013}, "vCPU_hours": 1.2, "longest_run": "Our DFT code, RPBE relaxation in a fixed cell for the elastic constants (12 atoms, 1,936 k-points, 6 steps): 85 s on 16 vCPUs (AMD EPYC)"}], "GGAs with dispersion forces": [{"method": "BEEF-vdW", "program": "VASP 6.6.1", "structure_from": "BEEF-vdW", "calculation": "small strains", "values": {"bulk modulus": 174, "isotropic shear modulus": 129, "isotropic Young's modulus": 311, "isotropic Poisson's ratio": 0.203}, "minus_measured": {"bulk modulus": -23, "isotropic shear modulus": -13, "isotropic Young's modulus": -29, "isotropic Poisson's ratio": 0.013}}, {"method": "optB86b-vdW", "program": "VASP 6.6.1", "structure_from": "optB86b-vdW", "calculation": "small strains", "values": {"bulk modulus": 185, "isotropic shear modulus": 134, "isotropic Young's modulus": 324, "isotropic Poisson's ratio": 0.207}, "minus_measured": {"bulk modulus": -12, "isotropic shear modulus": -8, "isotropic Young's modulus": -16, "isotropic Poisson's ratio": 0.017}}, {"method": "optB88-vdW", "program": "VASP 6.6.1", "structure_from": "optB88-vdW", "calculation": "small strains", "values": {"bulk modulus": 178, "isotropic shear modulus": 128, "isotropic Young's modulus": 310, "isotropic Poisson's ratio": 0.21}, "minus_measured": {"bulk modulus": -19, "isotropic shear modulus": -14, "isotropic Young's modulus": -30, "isotropic Poisson's ratio": 0.02}}, {"method": "PBE+D3", "program": "our DFT code", "structure_from": "PBE+D3", "calculation": "small strains", "values": {"bulk modulus": 191, "isotropic shear modulus": 142, "isotropic Young's modulus": 341, "isotropic Poisson's ratio": 0.202}, "minus_measured": {"bulk modulus": -6, "isotropic shear modulus": 0, "isotropic Young's modulus": 1, "isotropic Poisson's ratio": 0.012}, "vCPU_hours": 1.2, "longest_run": "Our DFT code, PBE+D3 relaxation in a fixed cell for the elastic constants (12 atoms, 1,936 k-points, 6 steps): 2.3 min on 16 vCPUs (Intel Xeon)"}, {"method": "rev-vdW-DF2", "program": "VASP 6.6.1", "structure_from": "rev-vdW-DF2", "calculation": "small strains", "values": {"bulk modulus": 183, "isotropic shear modulus": 133, "isotropic Young's modulus": 322, "isotropic Poisson's ratio": 0.207}, "minus_measured": {"bulk modulus": -14, "isotropic shear modulus": -9, "isotropic Young's modulus": -18, "isotropic Poisson's ratio": 0.017}}, {"method": "revPBE+D3", "program": "our DFT code", "structure_from": "revPBE+D3", "calculation": "small strains", "values": {"bulk modulus": 197, "isotropic shear modulus": 150, "isotropic Young's modulus": 358, "isotropic Poisson's ratio": 0.197}, "minus_measured": {"bulk modulus": 0, "isotropic shear modulus": 8, "isotropic Young's modulus": 18, "isotropic Poisson's ratio": 0.007}, "vCPU_hours": 0.92, "longest_run": "Our DFT code, revPBE+D3 relaxation in a fixed cell for the elastic constants (12 atoms, 1,936 k-points, 6 steps): 79 s on 16 vCPUs (AMD EPYC)"}, {"method": "rVV10", "program": "VASP 6.6.1", "structure_from": "rVV10", "calculation": "small strains", "values": {"bulk modulus": 170, "isotropic shear modulus": 123, "isotropic Young's modulus": 298, "isotropic Poisson's ratio": 0.208}, "minus_measured": {"bulk modulus": -27, "isotropic shear modulus": -19, "isotropic Young's modulus": -42, "isotropic Poisson's ratio": 0.018}}, {"method": "vdW-DF-cx", "program": "VASP 6.6.1", "structure_from": "vdW-DF-cx", "calculation": "small strains", "values": {"bulk modulus": 189, "isotropic shear modulus": 138, "isotropic Young's modulus": 332, "isotropic Poisson's ratio": 0.206}, "minus_measured": {"bulk modulus": -8, "isotropic shear modulus": -4, "isotropic Young's modulus": -8, "isotropic Poisson's ratio": 0.016}}, {"method": "vdW-DF2", "program": "VASP 6.6.1", "structure_from": "vdW-DF2", "calculation": "small strains", "values": {"bulk modulus": 149, "isotropic shear modulus": 106, "isotropic Young's modulus": 258, "isotropic Poisson's ratio": 0.212}, "minus_measured": {"bulk modulus": -48, "isotropic shear modulus": -36, "isotropic Young's modulus": -82, "isotropic Poisson's ratio": 0.022}}, {"method": "vdW-DF3-opt2", "program": "VASP 6.6.1", "structure_from": "vdW-DF3-opt2", "calculation": "small strains", "values": {"bulk modulus": 185, "isotropic shear modulus": 134, "isotropic Young's modulus": 324, "isotropic Poisson's ratio": 0.207}, "minus_measured": {"bulk modulus": -12, "isotropic shear modulus": -8, "isotropic Young's modulus": -16, "isotropic Poisson's ratio": 0.017}}], "meta-GGAs": [{"method": "LAK", "program": "VASP 6.6.1", "structure_from": "LAK", "calculation": "small strains", "values": {"bulk modulus": 184, "isotropic shear modulus": 138, "isotropic Young's modulus": 331, "isotropic Poisson's ratio": 0.201}, "minus_measured": {"bulk modulus": -13, "isotropic shear modulus": -4, "isotropic Young's modulus": -9, "isotropic Poisson's ratio": 0.011}}, {"method": "MS2", "program": "VASP 6.6.1", "structure_from": "MS2", "calculation": "small strains", "values": {"bulk modulus": 191, "isotropic shear modulus": 142, "isotropic Young's modulus": 341, "isotropic Poisson's ratio": 0.202}, "minus_measured": {"bulk modulus": -6, "isotropic shear modulus": 0, "isotropic Young's modulus": 1, "isotropic Poisson's ratio": 0.012}}, {"method": "OFR2", "program": "VASP 6.6.1", "structure_from": "OFR2", "calculation": "small strains", "values": {"bulk modulus": 188, "isotropic shear modulus": 135, "isotropic Young's modulus": 326, "isotropic Poisson's ratio": 0.211}, "minus_measured": {"bulk modulus": -9, "isotropic shear modulus": -7, "isotropic Young's modulus": -14, "isotropic Poisson's ratio": 0.021}}, {"method": "revTPSS", "program": "VASP 6.6.1", "structure_from": "revTPSS", "calculation": "small strains", "values": {"bulk modulus": 188, "isotropic shear modulus": 140, "isotropic Young's modulus": 337, "isotropic Poisson's ratio": 0.2}, "minus_measured": {"bulk modulus": -9, "isotropic shear modulus": -2, "isotropic Young's modulus": -3, "isotropic Poisson's ratio": 0.01}}, {"method": "r²SCAN", "program": "our DFT code", "structure_from": "r²SCAN", "calculation": "small strains", "values": {"bulk modulus": 188, "isotropic shear modulus": 137, "isotropic Young's modulus": 331, "isotropic Poisson's ratio": 0.206}, "minus_measured": {"bulk modulus": -9, "isotropic shear modulus": -5, "isotropic Young's modulus": -9, "isotropic Poisson's ratio": 0.016}, "vCPU_hours": 1.1, "longest_run": "Our DFT code, r²SCAN relaxation in a fixed cell for the elastic constants (12 atoms, 1,936 k-points, 6 steps): 88 s on 16 vCPUs (AMD EPYC)"}, {"method": "r²SCAN", "program": "VASP 6.6.1", "structure_from": "r²SCAN", "calculation": "small strains", "values": {"bulk modulus": 187, "isotropic shear modulus": 137, "isotropic Young's modulus": 331, "isotropic Poisson's ratio": 0.205}, "minus_measured": {"bulk modulus": -10, "isotropic shear modulus": -5, "isotropic Young's modulus": -9, "isotropic Poisson's ratio": 0.015}}, {"method": "r²SCAN+D3", "program": "our DFT code", "structure_from": "r²SCAN+D3", "calculation": "small strains", "values": {"bulk modulus": 195, "isotropic shear modulus": 144, "isotropic Young's modulus": 346, "isotropic Poisson's ratio": 0.204}, "minus_measured": {"bulk modulus": -2, "isotropic shear modulus": 2, "isotropic Young's modulus": 6, "isotropic Poisson's ratio": 0.014}, "vCPU_hours": 1.1, "longest_run": "Our DFT code, r²SCAN+D3 relaxation in a fixed cell for the elastic constants (12 atoms, 1,936 k-points, 6 steps): 90 s on 16 vCPUs (AMD EPYC)"}, {"method": "r²SCAN+D4", "program": "our DFT code", "structure_from": "r²SCAN+D4", "calculation": "small strains", "values": {"bulk modulus": 191, "isotropic shear modulus": 140, "isotropic Young's modulus": 338, "isotropic Poisson's ratio": 0.205}, "minus_measured": {"bulk modulus": -6, "isotropic shear modulus": -2, "isotropic Young's modulus": -2, "isotropic Poisson's ratio": 0.015}, "vCPU_hours": 2.3, "longest_run": "Our DFT code, r²SCAN+D4 relaxation in a fixed cell for the elastic constants (12 atoms, 1,936 k-points, 4 steps): 5.2 min on 16 vCPUs (Intel Xeon)"}, {"method": "r²SCAN+rVV10", "program": "our DFT code", "structure_from": "r²SCAN+rVV10", "calculation": "small strains", "values": {"bulk modulus": 192, "isotropic shear modulus": 140, "isotropic Young's modulus": 339, "isotropic Poisson's ratio": 0.206}, "minus_measured": {"bulk modulus": -5, "isotropic shear modulus": -2, "isotropic Young's modulus": -1, "isotropic Poisson's ratio": 0.016}, "vCPU_hours": 1.8, "longest_run": "Our DFT code, r²SCAN+rVV10 relaxation in a fixed cell for the elastic constants (12 atoms, 1,936 k-points, 5 steps): 3.3 min on 16 vCPUs (Intel Xeon)"}, {"method": "r²SCAN, Reuss's bound at 300 K", "program": "Our DFT code; the learned potential PET-OMAD; the learned potential PET-MAD; the learned potential PET-OMat", "structure_from": "r²SCAN", "calculation": "quasi-harmonic phonons", "notes": ["Learned potentials only chose its wavevectors and screened its stability."], "values": {"bulk modulus": 180}, "details": {"bulk modulus": "and 187.1 at 0 K without vibrations"}, "minus_measured": {"bulk modulus": -17}, "vCPU_hours": 23, "longest_run": "Our DFT code, r²SCAN single point (48 atoms, 48 k-points): 3.3 min on 16 vCPUs (Intel Xeon)", "notes_on_the_results": {"notes": ["The crystal is stable throughout the zone in the learned potentials PET-OMAD and PET-OMat, on structures that the potentials relaxed and DFT didn't. But in the learned potential PET-MAD, which relaxes the structure in place of DFT, the crystal has an imaginary mode of 38i cm⁻¹ at rest or under a slight strain."]}}, {"method": "SCAN", "program": "VASP 6.6.1", "structure_from": "SCAN", "calculation": "small strains", "values": {"bulk modulus": 191, "isotropic shear modulus": 141, "isotropic Young's modulus": 339, "isotropic Poisson's ratio": 0.204}, "minus_measured": {"bulk modulus": -6, "isotropic shear modulus": -1, "isotropic Young's modulus": -1, "isotropic Poisson's ratio": 0.014}}], "hybrid functionals": [{"method": "B3LYP", "program": "our DFT code", "structure_from": "B3LYP", "calculation": "small strains in a hybrid", "notes": ["Our DFT code strained the relaxed crystal in B3LYP. Its stresses are corrected for a coarse k-mesh by runs of r²SCAN."], "caution": "Some of these results are doubtful; see the notes after them.", "values": {"bulk modulus": 174, "isotropic shear modulus": 124, "isotropic Young's modulus": 300, "isotropic Poisson's ratio": 0.213}, "minus_measured": {"bulk modulus": -23, "isotropic shear modulus": -18, "isotropic Young's modulus": -40, "isotropic Poisson's ratio": 0.023}, "vCPU_hours": 9.6, "longest_run": "Our DFT code, B3LYP relaxation in a fixed cell for the elastic constants (12 atoms, 128 k-points, 6 steps): 15 min on 16 vCPUs (Intel Xeon)", "notes_on_the_results": {"notes": ["With 162 k-points on the coarse mesh in place of 128, the bulk and shear moduli are 174 and 127 GPa, and single strains' stiffnesses move by up to 6%."]}}, {"method": "HSE06", "program": "our DFT code", "structure_from": "HSE06", "calculation": "small strains in HSE06", "notes": ["Our DFT code strained the relaxed crystal in HSE06. Its stresses are corrected for a coarse k-mesh by runs of r²SCAN."], "caution": "Some of these results are doubtful; see the notes after them.", "values": {"bulk modulus": 195, "isotropic shear modulus": 146, "isotropic Young's modulus": 350, "isotropic Poisson's ratio": 0.201}, "minus_measured": {"bulk modulus": -2, "isotropic shear modulus": 4, "isotropic Young's modulus": 10, "isotropic Poisson's ratio": 0.011}, "vCPU_hours": 7.4, "longest_run": "Our DFT code, HSE06 relaxation in a fixed cell for the elastic constants (12 atoms, 128 k-points, 5 steps): 12 min on 16 vCPUs (Intel Xeon)", "notes_on_the_results": {"notes": ["With 162 k-points on the coarse mesh in place of 128, the bulk and shear moduli are 195 and 147 GPa, and single strains' stiffnesses move by up to 2%."]}}, {"method": "HSE06+D3", "program": "our DFT code", "structure_from": "HSE06+D3", "calculation": "small strains in HSE06", "notes": ["Our DFT code strained the relaxed crystal in HSE06+D3. Its stresses are corrected for a coarse k-mesh by runs of r²SCAN+rVV10."], "caution": "Some of these results are doubtful; see the notes after them.", "values": {"bulk modulus": 216, "isotropic shear modulus": 165, "isotropic Young's modulus": 394, "isotropic Poisson's ratio": 0.196}, "minus_measured": {"bulk modulus": 19, "isotropic shear modulus": 23, "isotropic Young's modulus": 54, "isotropic Poisson's ratio": 0.006}, "vCPU_hours": 6.9, "longest_run": "Our DFT code, HSE06+D3 single point for the elastic constants (12 atoms, 162 k-points): 5.3 min on 16 vCPUs (Intel Xeon)", "notes_on_the_results": {"notes": ["With 162 k-points on the coarse mesh in place of 128, the bulk and shear moduli are 216 and 166 GPa, and single strains' stiffnesses move by up to 2%."]}}, {"method": "HSEsol", "program": "our DFT code", "structure_from": "HSEsol", "calculation": "small strains in a hybrid", "notes": ["Our DFT code strained the relaxed crystal in HSEsol. Its stresses are corrected for a coarse k-mesh by runs of r²SCAN."], "caution": "Some of these results are doubtful; see the notes after them.", "values": {"bulk modulus": 205, "isotropic shear modulus": 153, "isotropic Young's modulus": 368, "isotropic Poisson's ratio": 0.201}, "minus_measured": {"bulk modulus": 8, "isotropic shear modulus": 11, "isotropic Young's modulus": 28, "isotropic Poisson's ratio": 0.011}, "vCPU_hours": 6.9, "longest_run": "Our DFT code, HSEsol relaxation in a fixed cell for the elastic constants (12 atoms, 128 k-points, 5 steps): 5.2 min on 16 vCPUs (AMD EPYC)", "notes_on_the_results": {"notes": ["With 162 k-points on the coarse mesh in place of 128, the bulk and shear moduli are 205 and 154 GPa, and single strains' stiffnesses move by up to 2%."]}}, {"method": "PBE0", "program": "our DFT code", "structure_from": "PBE0", "calculation": "small strains in a hybrid", "notes": ["Our DFT code strained the relaxed crystal in PBE0. Its stresses are corrected for a coarse k-mesh by runs of r²SCAN."], "caution": "Some of these results are doubtful; see the notes after them.", "values": {"bulk modulus": 195, "isotropic shear modulus": 141, "isotropic Young's modulus": 342, "isotropic Poisson's ratio": 0.208}, "minus_measured": {"bulk modulus": -2, "isotropic shear modulus": -1, "isotropic Young's modulus": 2, "isotropic Poisson's ratio": 0.018}, "vCPU_hours": 7.8, "longest_run": "Our DFT code, PBE0 relaxation in a fixed cell for the elastic constants (12 atoms, 128 k-points, 5 steps): 6.9 min on 16 vCPUs (AMD EPYC)", "notes_on_the_results": {"notes": ["With 162 k-points on the coarse mesh in place of 128, the bulk and shear moduli are 195 and 151 GPa, and single strains' stiffnesses move by up to 15%."]}}, {"method": "r²SCANh", "program": "our DFT code", "structure_from": "r²SCANh", "calculation": "small strains in a hybrid", "magnetic_order_of_its_ground_state": "ferromagnetic, too faint to trust", "caution": "Some of these results are doubtful; see the notes after them.", "values": {"bulk modulus": 193, "isotropic shear modulus": 145, "isotropic Young's modulus": 348, "isotropic Poisson's ratio": 0.199}, "minus_measured": {"bulk modulus": -4, "isotropic shear modulus": 3, "isotropic Young's modulus": 8, "isotropic Poisson's ratio": 0.009}, "vCPU_hours": 16, "longest_run": "Our DFT code, r²SCANh relaxation in a fixed cell for the elastic constants (12 atoms, 36 k-points, spin-polarised, 6 steps): 7.5 min on 16 vCPUs (Intel Xeon)", "notes_on_the_results": {"notes": ["Our DFT code strained the relaxed crystal in r²SCANh. Its largest moment is 0.05 μB. Its stresses are corrected for a coarse k-mesh by runs of r²SCAN.", "With 98 k-points on the coarse mesh in place of 36, the bulk and shear moduli are 193 and 144 GPa, and single strains' stiffnesses move by up to 3%."]}}], "the RPA": [{"method": "RPA", "program": "VASP 6.6.1; our DFT code", "structure_from": "r²SCAN", "calculation": "the RPA on the bulk modulus", "uncertainty_of_the_calculation": {"bulk modulus": 14}, "values": {"bulk modulus": 184}, "minus_measured": {"bulk modulus": -13}}]}, "without_a_value": [{"methods": ["AFQMC on the volume, on r²SCAN in our DFT code"], "why": "Our set-up doesn't run it: As it's set up here, AFQMC walks closed shells at one k-point, so it takes only an insulator without moments, and this crystal isn't one."}], "notes_on_the_results": {"notes_on_several_methods": [{"methods": ["B3LYP", "HSE06", "HSE06+D3", "HSEsol", "PBE0", "r²SCAN0", "r²SCANh"], "note": "r²SCAN has next to no gap there, so that correction is rough."}]}}